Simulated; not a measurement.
{"formula": "ZrC", "space_group": "Fm-3m", "property": "stiffness", "units": {"isotropic shear modulus": "GPa", "isotropic Young's modulus": "GPa", "elastic constant C₁₁": "GPa", "elastic constant C₁₂": "GPa", "elastic constant C₄₄": "GPa", "hardness": "GPa"}, "notes": ["Crystals usually soften as they warm, so a modulus that is measured at room temperature tends to lie below the true one at 0 K.", "A hardness depends on the load, and on the sample's defects and grain size.", "The starting structure is a measured one from the Crystallography Open Database, with 2 atoms in the primitive cell.", "A method without structure_from relaxed the crystal itself. Its time sums all of its runs on this crystal, with any search of magnetic orders. A method with structure_from starts from that ground state, whose runs its time leaves out, and so does one with relaxed_again_from, which then relaxes the crystal by its own method. Runs on elements and free atoms, which many crystals share, are mostly left out too. Machines differ, so like runs' times can differ severalfold. K-points are counted before symmetry."], "notes_on_several_methods": [{"methods": ["B3LYP", "PBE0", "r²SCAN0", "r²SCANh"], "note": "With unscreened exchange a metal's shear constants may be further off."}], "caution": "Some of these results are doubtful; see the notes after them.", "measured": [{"quantity": "isotropic shear modulus", "value": 162, "source": "quoted by Jiang et al., Scientific Reports, 2017"}, {"quantity": "isotropic Young's modulus", "value": 402, "conditions": "at 27 °C, by indentation, on a polycrystal", "source": "Sarker et al., Nature Communications, 2018"}, {"quantity": "isotropic Poisson's ratio", "value": 0.2, "source": "quoted by Nath et al., ACS Applied Materials & Interfaces, 2021"}, {"quantity": "elastic constant C₁₁", "value": 470, "conditions": "roughly, at room temperature, from phonon dispersion curves", "source": "quoted by Wu et al., arXiv:cond-mat/0412374, 2004"}, {"quantity": "elastic constant C₁₂", "value": 100, "conditions": "roughly, at room temperature, from phonon dispersion curves", "source": "quoted by Wu et al., arXiv:cond-mat/0412374, 2004"}, {"quantity": "elastic constant C₄₄", "value": 160, "conditions": "roughly, at room temperature, from phonon dispersion curves", "source": "quoted by Wu et al., arXiv:cond-mat/0412374, 2004"}, {"quantity": "hardness", "value": 25.8, "conditions": "a Vickers hardness", "source": "quoted by Chen et al., arXiv:1102.4063, 2011"}], "calculated": {"the local density approximation": [{"method": "LDA", "program": "our DFT code", "structure_from": "LDA", "calculation": "small strains", "values": {"isotropic shear modulus": 177, "isotropic Young's modulus": 428, "isotropic Poisson's ratio": 0.212, "elastic constant C₁₁": 523, "elastic constant C₁₂": 110, "elastic constant C₄₄": 159}, "minus_measured": {"isotropic shear modulus": 15, "isotropic Young's modulus": 26, "isotropic Poisson's ratio": 0.012, "elastic constant C₁₁": 53, "elastic constant C₁₂": 10, "elastic constant C₄₄": -1}, "vCPU_hours": 0.022, "longest_run": "Our DFT code, LDA relaxation in a fixed cell for the elastic constants (2 atoms, 25×25×25 k-mesh, 1 step): 3 s on 16 vCPUs (Intel Xeon)"}], "GGAs": [{"method": "BLYP", "program": "our DFT code", "structure_from": "BLYP", "calculation": "small strains", "values": {"isotropic shear modulus": 152, "isotropic Young's modulus": 366, "isotropic Poisson's ratio": 0.206, "elastic constant C₁₁": 413, "elastic constant C₁₂": 104, "elastic constant C₄₄": 150}, "minus_measured": {"isotropic shear modulus": -10, "isotropic Young's modulus": -36, "isotropic Poisson's ratio": 0.006, "elastic constant C₁₁": -57, "elastic constant C₁₂": 4, "elastic constant C₄₄": -10}, "vCPU_hours": 0.027, "longest_run": "Our DFT code, BLYP relaxation in a fixed cell for the elastic constants (2 atoms, 24×24×24 k-mesh, 1 step): 3 s on 16 vCPUs (Intel Xeon)"}, {"method": "PBE", "program": "our DFT code", "structure_from": "PBE", "calculation": "small strains", "values": {"isotropic shear modulus": 162, "isotropic Young's modulus": 392, "isotropic Poisson's ratio": 0.207, "elastic constant C₁₁": 461, "elastic constant C₁₂": 104, "elastic constant C₄₄": 152}, "minus_measured": {"isotropic shear modulus": 0, "isotropic Young's modulus": -10, "isotropic Poisson's ratio": 0.007, "elastic constant C₁₁": -9, "elastic constant C₁₂": 4, "elastic constant C₄₄": -8}, "vCPU_hours": 0.044, "longest_run": "Our DFT code, PBE relaxation in a fixed cell for the elastic constants (2 atoms, 25×25×25 k-mesh, 1 step): 7 s on 16 vCPUs (Intel Xeon)"}, {"method": "PBEsol", "program": "our DFT code", "structure_from": "PBEsol", "calculation": "small strains", "values": {"isotropic shear modulus": 171, "isotropic Young's modulus": 413, "isotropic Poisson's ratio": 0.21, "elastic constant C₁₁": 499, "elastic constant C₁₂": 106, "elastic constant C₄₄": 155}, "minus_measured": {"isotropic shear modulus": 9, "isotropic Young's modulus": 11, "isotropic Poisson's ratio": 0.01, "elastic constant C₁₁": 29, "elastic constant C₁₂": 6, "elastic constant C₄₄": -5}, "vCPU_hours": 0.027, "longest_run": "Our DFT code, PBEsol relaxation in a fixed cell for the elastic constants (2 atoms, 25×25×25 k-mesh, 1 step): 3 s on 16 vCPUs (Intel Xeon)"}, {"method": "revPBE", "program": "our DFT code", "structure_from": "revPBE", "calculation": "small strains", "values": {"isotropic shear modulus": 158, "isotropic Young's modulus": 382, "isotropic Poisson's ratio": 0.205, "elastic constant C₁₁": 444, "elastic constant C₁₂": 102, "elastic constant C₄₄": 151}, "minus_measured": {"isotropic shear modulus": -4, "isotropic Young's modulus": -20, "isotropic Poisson's ratio": 0.005, "elastic constant C₁₁": -26, "elastic constant C₁₂": 2, "elastic constant C₄₄": -9}, "vCPU_hours": 0.027, "longest_run": "Our DFT code, revPBE relaxation in a fixed cell for the elastic constants (2 atoms, 24×24×24 k-mesh, 1 step): 3 s on 16 vCPUs (Intel Xeon)"}, {"method": "RPBE", "program": "our DFT code", "structure_from": "RPBE", "calculation": "small strains", "values": {"isotropic shear modulus": 157, "isotropic Young's modulus": 378, "isotropic Poisson's ratio": 0.205, "elastic constant C₁₁": 438, "elastic constant C₁₂": 101, "elastic constant C₄₄": 150}, "minus_measured": {"isotropic shear modulus": -5, "isotropic Young's modulus": -24, "isotropic Poisson's ratio": 0.005, "elastic constant C₁₁": -32, "elastic constant C₁₂": 1, "elastic constant C₄₄": -10}, "vCPU_hours": 0.031, "longest_run": "Our DFT code, RPBE relaxation in a fixed cell for the elastic constants (2 atoms, 24×24×24 k-mesh, 1 step): 4 s on 16 vCPUs (Intel Xeon)"}], "GGAs with dispersion forces": [{"method": "BEEF-vdW", "program": "VASP 6.6.1", "structure_from": "BEEF-vdW", "calculation": "small strains", "values": {"isotropic shear modulus": 162, "isotropic Young's modulus": 392, "isotropic Poisson's ratio": 0.205, "elastic constant C₁₁": 463, "elastic constant C₁₂": 101, "elastic constant C₄₄": 151}, "minus_measured": {"isotropic shear modulus": 0, "isotropic Young's modulus": -10, "isotropic Poisson's ratio": 0.005, "elastic constant C₁₁": -7, "elastic constant C₁₂": 1, "elastic constant C₄₄": -9}}, {"method": "optB86b-vdW", "program": "VASP 6.6.1", "structure_from": "optB86b-vdW", "calculation": "small strains", "values": {"isotropic shear modulus": 167, "isotropic Young's modulus": 404, "isotropic Poisson's ratio": 0.207, "elastic constant C₁₁": 486, "elastic constant C₁₂": 102, "elastic constant C₄₄": 153}, "minus_measured": {"isotropic shear modulus": 5, "isotropic Young's modulus": 2, "isotropic Poisson's ratio": 0.007, "elastic constant C₁₁": 16, "elastic constant C₁₂": 2, "elastic constant C₄₄": -7}}, {"method": "optB88-vdW", "program": "VASP 6.6.1", "structure_from": "optB88-vdW", "calculation": "small strains", "values": {"isotropic shear modulus": 164, "isotropic Young's modulus": 396, "isotropic Poisson's ratio": 0.207, "elastic constant C₁₁": 468, "elastic constant C₁₂": 103, "elastic constant C₄₄": 153}, "minus_measured": {"isotropic shear modulus": 2, "isotropic Young's modulus": -6, "isotropic Poisson's ratio": 0.007, "elastic constant C₁₁": -2, "elastic constant C₁₂": 3, "elastic constant C₄₄": -7}}, {"method": "PBE+D3", "program": "our DFT code", "structure_from": "PBE+D3", "calculation": "small strains", "values": {"isotropic shear modulus": 171, "isotropic Young's modulus": 412, "isotropic Poisson's ratio": 0.205, "elastic constant C₁₁": 497, "elastic constant C₁₂": 102, "elastic constant C₄₄": 155}, "minus_measured": {"isotropic shear modulus": 9, "isotropic Young's modulus": 10, "isotropic Poisson's ratio": 0.005, "elastic constant C₁₁": 27, "elastic constant C₁₂": 2, "elastic constant C₄₄": -5}, "vCPU_hours": 0.049, "longest_run": "Our DFT code, PBE+D3 relaxation in a fixed cell for the elastic constants (2 atoms, 25×25×25 k-mesh, 1 step): 7 s on 16 vCPUs (AMD EPYC)"}, {"method": "rev-vdW-DF2", "program": "VASP 6.6.1", "structure_from": "rev-vdW-DF2", "calculation": "small strains", "values": {"isotropic shear modulus": 167, "isotropic Young's modulus": 403, "isotropic Poisson's ratio": 0.207, "elastic constant C₁₁": 484, "elastic constant C₁₂": 102, "elastic constant C₄₄": 153}, "minus_measured": {"isotropic shear modulus": 5, "isotropic Young's modulus": 1, "isotropic Poisson's ratio": 0.007, "elastic constant C₁₁": 14, "elastic constant C₁₂": 2, "elastic constant C₄₄": -7}}, {"method": "revPBE+D3", "program": "our DFT code", "structure_from": "revPBE+D3", "calculation": "small strains", "values": {"isotropic shear modulus": 175, "isotropic Young's modulus": 421, "isotropic Poisson's ratio": 0.202, "elastic constant C₁₁": 512, "elastic constant C₁₂": 97.3, "elastic constant C₄₄": 156}, "minus_measured": {"isotropic shear modulus": 13, "isotropic Young's modulus": 19, "isotropic Poisson's ratio": 0.002, "elastic constant C₁₁": 42, "elastic constant C₁₂": -2.7, "elastic constant C₄₄": -4}, "vCPU_hours": 0.089, "longest_run": "Our DFT code, revPBE+D3 relaxation in a fixed cell for the elastic constants (2 atoms, 25×25×25 k-mesh, 1 step): 16 s on 16 vCPUs (Intel Xeon)"}, {"method": "rVV10", "program": "VASP 6.6.1", "structure_from": "rVV10", "calculation": "small strains", "values": {"isotropic shear modulus": 157, "isotropic Young's modulus": 380, "isotropic Poisson's ratio": 0.207, "elastic constant C₁₁": 445, "elastic constant C₁₂": 102, "elastic constant C₄₄": 148}, "minus_measured": {"isotropic shear modulus": -5, "isotropic Young's modulus": -22, "isotropic Poisson's ratio": 0.007, "elastic constant C₁₁": -25, "elastic constant C₁₂": 2, "elastic constant C₄₄": -12}}, {"method": "vdW-DF-cx", "program": "VASP 6.6.1", "structure_from": "vdW-DF-cx", "calculation": "small strains", "values": {"isotropic shear modulus": 170, "isotropic Young's modulus": 410, "isotropic Poisson's ratio": 0.208, "elastic constant C₁₁": 498, "elastic constant C₁₂": 102, "elastic constant C₄₄": 153}, "minus_measured": {"isotropic shear modulus": 8, "isotropic Young's modulus": 8, "isotropic Poisson's ratio": 0.008, "elastic constant C₁₁": 28, "elastic constant C₁₂": 2, "elastic constant C₄₄": -7}}, {"method": "vdW-DF2", "program": "VASP 6.6.1", "structure_from": "vdW-DF2", "calculation": "small strains", "values": {"isotropic shear modulus": 147, "isotropic Young's modulus": 355, "isotropic Poisson's ratio": 0.203, "elastic constant C₁₁": 399, "elastic constant C₁₂": 99.3, "elastic constant C₄₄": 146}, "minus_measured": {"isotropic shear modulus": -15, "isotropic Young's modulus": -47, "isotropic Poisson's ratio": 0.003, "elastic constant C₁₁": -71, "elastic constant C₁₂": -0.7, "elastic constant C₄₄": -14}}, {"method": "vdW-DF3-opt2", "program": "VASP 6.6.1", "structure_from": "vdW-DF3-opt2", "calculation": "small strains", "values": {"isotropic shear modulus": 168, "isotropic Young's modulus": 406, "isotropic Poisson's ratio": 0.207, "elastic constant C₁₁": 488, "elastic constant C₁₂": 102, "elastic constant C₄₄": 153}, "minus_measured": {"isotropic shear modulus": 6, "isotropic Young's modulus": 4, "isotropic Poisson's ratio": 0.007, "elastic constant C₁₁": 18, "elastic constant C₁₂": 2, "elastic constant C₄₄": -7}}], "meta-GGAs": [{"method": "LAK", "program": "VASP 6.6.1", "structure_from": "LAK", "calculation": "small strains", "values": {"isotropic shear modulus": 170, "isotropic Young's modulus": 407, "isotropic Poisson's ratio": 0.197, "elastic constant C₁₁": 460, "elastic constant C₁₂": 106, "elastic constant C₄₄": 165}, "minus_measured": {"isotropic shear modulus": 8, "isotropic Young's modulus": 5, "isotropic Poisson's ratio": -0.003, "elastic constant C₁₁": -10, "elastic constant C₁₂": 6, "elastic constant C₄₄": 5}}, {"method": "MS2", "program": "VASP 6.6.1", "structure_from": "MS2", "calculation": "small strains", "values": {"isotropic shear modulus": 174, "isotropic Young's modulus": 419, "isotropic Poisson's ratio": 0.201, "elastic constant C₁₁": 494, "elastic constant C₁₂": 102, "elastic constant C₄₄": 161}, "minus_measured": {"isotropic shear modulus": 12, "isotropic Young's modulus": 17, "isotropic Poisson's ratio": 0.001, "elastic constant C₁₁": 24, "elastic constant C₁₂": 2, "elastic constant C₄₄": 1}}, {"method": "OFR2", "program": "VASP 6.6.1", "structure_from": "OFR2", "calculation": "small strains", "values": {"isotropic shear modulus": 172, "isotropic Young's modulus": 414, "isotropic Poisson's ratio": 0.202, "elastic constant C₁₁": 490, "elastic constant C₁₂": 102, "elastic constant C₄₄": 159}, "minus_measured": {"isotropic shear modulus": 10, "isotropic Young's modulus": 12, "isotropic Poisson's ratio": 0.002, "elastic constant C₁₁": 20, "elastic constant C₁₂": 2, "elastic constant C₄₄": -1}}, {"method": "revTPSS", "program": "VASP 6.6.1", "structure_from": "revTPSS", "calculation": "small strains", "values": {"isotropic shear modulus": 169, "isotropic Young's modulus": 408, "isotropic Poisson's ratio": 0.203, "elastic constant C₁₁": 492, "elastic constant C₁₂": 97.4, "elastic constant C₄₄": 153}, "minus_measured": {"isotropic shear modulus": 7, "isotropic Young's modulus": 6, "isotropic Poisson's ratio": 0.003, "elastic constant C₁₁": 22, "elastic constant C₁₂": -2.6, "elastic constant C₄₄": -7}}, {"method": "r²SCAN", "program": "our DFT code", "structure_from": "r²SCAN", "calculation": "small strains", "values": {"isotropic shear modulus": 172, "isotropic Young's modulus": 413, "isotropic Poisson's ratio": 0.202, "elastic constant C₁₁": 473, "elastic constant C₁₂": 109, "elastic constant C₄₄": 165}, "minus_measured": {"isotropic shear modulus": 10, "isotropic Young's modulus": 11, "isotropic Poisson's ratio": 0.002, "elastic constant C₁₁": 3, "elastic constant C₁₂": 9, "elastic constant C₄₄": 5}, "vCPU_hours": 0.16, "longest_run": "Our DFT code, r²SCAN relaxation in a fixed cell for the elastic constants (2 atoms, 25×25×25 k-mesh, 1 step): 31 s on 16 vCPUs (Intel Xeon)"}, {"method": "r²SCAN", "program": "VASP 6.6.1", "structure_from": "r²SCAN", "calculation": "small strains", "values": {"isotropic shear modulus": 172, "isotropic Young's modulus": 412, "isotropic Poisson's ratio": 0.202, "elastic constant C₁₁": 472, "elastic constant C₁₂": 109, "elastic constant C₄₄": 165}, "minus_measured": {"isotropic shear modulus": 10, "isotropic Young's modulus": 10, "isotropic Poisson's ratio": 0.002, "elastic constant C₁₁": 2, "elastic constant C₁₂": 9, "elastic constant C₄₄": 5}}, {"method": "r²SCAN+D3", "program": "our DFT code", "structure_from": "r²SCAN+D3", "calculation": "small strains", "values": {"isotropic shear modulus": 176, "isotropic Young's modulus": 422, "isotropic Poisson's ratio": 0.201, "elastic constant C₁₁": 489, "elastic constant C₁₂": 108, "elastic constant C₄₄": 167}, "minus_measured": {"isotropic shear modulus": 14, "isotropic Young's modulus": 20, "isotropic Poisson's ratio": 0.001, "elastic constant C₁₁": 19, "elastic constant C₁₂": 8, "elastic constant C₄₄": 7}, "vCPU_hours": 0.21, "longest_run": "Our DFT code, r²SCAN+D3 relaxation in a fixed cell for the elastic constants (2 atoms, 25×25×25 k-mesh, 1 step): 25 s on 16 vCPUs (Intel Xeon)"}, {"method": "r²SCAN+D4", "program": "our DFT code", "structure_from": "r²SCAN+D4", "calculation": "small strains", "values": {"isotropic shear modulus": 174, "isotropic Young's modulus": 417, "isotropic Poisson's ratio": 0.201, "elastic constant C₁₁": 480, "elastic constant C₁₂": 109, "elastic constant C₄₄": 166}, "minus_measured": {"isotropic shear modulus": 12, "isotropic Young's modulus": 15, "isotropic Poisson's ratio": 0.001, "elastic constant C₁₁": 10, "elastic constant C₁₂": 9, "elastic constant C₄₄": 6}, "vCPU_hours": 0.079, "longest_run": "Our DFT code, r²SCAN+D4 relaxation in a fixed cell for the elastic constants (2 atoms, 25×25×25 k-mesh, 1 step): 10 s on 16 vCPUs (Intel Xeon)"}, {"method": "r²SCAN+rVV10", "program": "our DFT code", "structure_from": "r²SCAN+rVV10", "calculation": "small strains", "values": {"isotropic shear modulus": 174, "isotropic Young's modulus": 418, "isotropic Poisson's ratio": 0.202, "elastic constant C₁₁": 484, "elastic constant C₁₂": 109, "elastic constant C₄₄": 166}, "minus_measured": {"isotropic shear modulus": 12, "isotropic Young's modulus": 16, "isotropic Poisson's ratio": 0.002, "elastic constant C₁₁": 14, "elastic constant C₁₂": 9, "elastic constant C₄₄": 6}, "vCPU_hours": 0.089, "longest_run": "Our DFT code, r²SCAN+rVV10 relaxation in a fixed cell for the elastic constants (2 atoms, 25×25×25 k-mesh, 1 step): 12 s on 16 vCPUs (Intel Xeon)"}, {"method": "SCAN", "program": "VASP 6.6.1", "structure_from": "SCAN", "calculation": "small strains", "values": {"isotropic shear modulus": 171, "isotropic Young's modulus": 412, "isotropic Poisson's ratio": 0.202, "elastic constant C₁₁": 475, "elastic constant C₁₂": 108, "elastic constant C₄₄": 164}, "minus_measured": {"isotropic shear modulus": 9, "isotropic Young's modulus": 10, "isotropic Poisson's ratio": 0.002, "elastic constant C₁₁": 5, "elastic constant C₁₂": 8, "elastic constant C₄₄": 4}}], "hybrid functionals": [{"method": "B3LYP", "program": "our DFT code", "structure_from": "B3LYP", "calculation": "small strains in a hybrid", "notes": ["Our DFT code strained the relaxed crystal in B3LYP. Its stresses are corrected for a coarse k-mesh by runs of r²SCAN."], "caution": "Some of these results are doubtful; see the notes after them.", "values": {"isotropic shear modulus": 171, "isotropic Young's modulus": 409, "isotropic Poisson's ratio": 0.195, "elastic constant C₁₁": 451, "elastic constant C₁₂": 110, "elastic constant C₄₄": 172}, "minus_measured": {"isotropic shear modulus": 9, "isotropic Young's modulus": 7, "isotropic Poisson's ratio": -0.005, "elastic constant C₁₁": -19, "elastic constant C₁₂": 10, "elastic constant C₄₄": 12}, "vCPU_hours": 2.0, "longest_run": "Our DFT code, B3LYP single point for the elastic constants (2 atoms, 14×14×14 k-mesh): 2.9 min on 16 vCPUs (Intel Xeon)", "notes_on_the_results": {"notes": ["With 2,744 k-points on the coarse mesh in place of 1,728, the bulk and shear moduli are 224 and 171 GPa, and single strains' stiffnesses move by up to 1%."]}}, {"method": "HSE06", "program": "our DFT code", "structure_from": "HSE06", "calculation": "small strains in HSE06", "notes": ["Our DFT code strained the relaxed crystal in HSE06. Its stresses are corrected for a coarse k-mesh by runs of r²SCAN."], "caution": "Some of these results are doubtful; see the notes after them.", "values": {"isotropic shear modulus": 182, "isotropic Young's modulus": 435, "isotropic Poisson's ratio": 0.195, "elastic constant C₁₁": 495, "elastic constant C₁₂": 109, "elastic constant C₄₄": 175}, "minus_measured": {"isotropic shear modulus": 20, "isotropic Young's modulus": 33, "isotropic Poisson's ratio": -0.005, "elastic constant C₁₁": 25, "elastic constant C₁₂": 9, "elastic constant C₄₄": 15}, "vCPU_hours": 2.3, "longest_run": "Our DFT code, HSE06 single point for the elastic constants (2 atoms, 14×14×14 k-mesh): 2.9 min on 16 vCPUs (Intel Xeon)", "notes_on_the_results": {"notes": ["With 2,744 k-points on the coarse mesh in place of 1,728, the bulk and shear moduli are 238 and 182 GPa, and single strains' stiffnesses move by up to 1%."]}}, {"method": "HSE06+D3", "program": "our DFT code", "structure_from": "HSE06+D3", "calculation": "small strains in HSE06", "notes": ["Our DFT code strained the relaxed crystal in HSE06+D3. Its stresses are corrected for a coarse k-mesh by runs of r²SCAN+rVV10."], "caution": "Some of these results are doubtful; see the notes after them.", "values": {"isotropic shear modulus": 195, "isotropic Young's modulus": 464, "isotropic Poisson's ratio": 0.193, "elastic constant C₁₁": 546, "elastic constant C₁₂": 105, "elastic constant C₄₄": 179}, "minus_measured": {"isotropic shear modulus": 33, "isotropic Young's modulus": 62, "isotropic Poisson's ratio": -0.007, "elastic constant C₁₁": 76, "elastic constant C₁₂": 5, "elastic constant C₄₄": 19}, "vCPU_hours": 2.1, "longest_run": "Our DFT code, HSE06+D3 single point for the elastic constants (2 atoms, 14×14×14 k-mesh): 2.5 min on 16 vCPUs (Intel Xeon)", "notes_on_the_results": {"notes": ["With 2,744 k-points on the coarse mesh in place of 1,728, the bulk and shear moduli are 252 and 194 GPa, and single strains' stiffnesses move by up to 1%."]}}, {"method": "HSEsol", "program": "our DFT code", "structure_from": "HSEsol", "calculation": "small strains in a hybrid", "notes": ["Our DFT code strained the relaxed crystal in HSEsol. Its stresses are corrected for a coarse k-mesh by runs of r²SCAN."], "caution": "Some of these results are doubtful; see the notes after them.", "values": {"isotropic shear modulus": 187, "isotropic Young's modulus": 449, "isotropic Poisson's ratio": 0.197, "elastic constant C₁₁": 521, "elastic constant C₁₂": 110, "elastic constant C₄₄": 176}, "minus_measured": {"isotropic shear modulus": 25, "isotropic Young's modulus": 47, "isotropic Poisson's ratio": -0.003, "elastic constant C₁₁": 51, "elastic constant C₁₂": 10, "elastic constant C₄₄": 16}, "vCPU_hours": 1.6, "longest_run": "Our DFT code, HSEsol single point for the elastic constants (2 atoms, 14×14×14 k-mesh): 1.8 min on 16 vCPUs (Intel Xeon)", "notes_on_the_results": {"notes": ["With 2,744 k-points on the coarse mesh in place of 1,728, the bulk and shear moduli are 247 and 187 GPa, and single strains' stiffnesses move by up to 1%."]}}, {"method": "PBE0", "program": "our DFT code", "structure_from": "PBE0", "calculation": "small strains in a hybrid", "notes": ["Our DFT code strained the relaxed crystal in PBE0. Its stresses are corrected for a coarse k-mesh by runs of r²SCAN."], "caution": "Some of these results are doubtful; see the notes after them.", "values": {"isotropic shear modulus": 184, "isotropic Young's modulus": 440, "isotropic Poisson's ratio": 0.193, "elastic constant C₁₁": 500, "elastic constant C₁₂": 108, "elastic constant C₄₄": 177}, "minus_measured": {"isotropic shear modulus": 22, "isotropic Young's modulus": 38, "isotropic Poisson's ratio": -0.007, "elastic constant C₁₁": 30, "elastic constant C₁₂": 8, "elastic constant C₄₄": 17}, "vCPU_hours": 1.3, "longest_run": "Our DFT code, PBE0 single point for the elastic constants (2 atoms, 14×14×14 k-mesh): 95 s on 16 vCPUs (AMD EPYC)", "notes_on_the_results": {"notes": ["With 2,744 k-points on the coarse mesh in place of 1,728, the bulk and shear moduli are 238 and 184 GPa, and single strains' stiffnesses move by up to 1%."]}}, {"method": "r²SCAN0", "program": "our DFT code", "structure_from": "r²SCAN0", "calculation": "small strains in a hybrid", "notes": ["Our DFT code strained the relaxed crystal in r²SCAN0. Its stresses are corrected for a coarse k-mesh by runs of r²SCAN."], "caution": "Some of these results are doubtful; see the notes after them.", "values": {"isotropic shear modulus": 189, "isotropic Young's modulus": 449, "isotropic Poisson's ratio": 0.19, "elastic constant C₁₁": 501, "elastic constant C₁₂": 112, "elastic constant C₄₄": 185}, "minus_measured": {"isotropic shear modulus": 27, "isotropic Young's modulus": 47, "isotropic Poisson's ratio": -0.01, "elastic constant C₁₁": 31, "elastic constant C₁₂": 12, "elastic constant C₄₄": 25}, "vCPU_hours": 2.5, "longest_run": "Our DFT code, r²SCAN0 relaxation in a fixed cell for the elastic constants (2 atoms, 12×12×12 k-mesh, 1 step): 2.9 min on 16 vCPUs (Intel Xeon)", "notes_on_the_results": {"notes": ["With 2,744 k-points on the coarse mesh in place of 1,728, the bulk and shear moduli are 242 and 189 GPa, and single strains' stiffnesses move by up to 1%."]}}, {"method": "r²SCANh", "program": "our DFT code", "structure_from": "r²SCANh", "calculation": "small strains in a hybrid", "notes": ["Our DFT code strained the relaxed crystal in r²SCANh. Its stresses are corrected for a coarse k-mesh by runs of r²SCAN."], "caution": "Some of these results are doubtful; see the notes after them.", "values": {"isotropic shear modulus": 179, "isotropic Young's modulus": 427, "isotropic Poisson's ratio": 0.197, "elastic constant C₁₁": 484, "elastic constant C₁₂": 110, "elastic constant C₄₄": 173}, "minus_measured": {"isotropic shear modulus": 17, "isotropic Young's modulus": 25, "isotropic Poisson's ratio": -0.003, "elastic constant C₁₁": 14, "elastic constant C₁₂": 10, "elastic constant C₄₄": 13}, "vCPU_hours": 2.6, "longest_run": "Our DFT code, r²SCANh single point for the elastic constants (2 atoms, 14×14×14 k-mesh): 3.1 min on 16 vCPUs (Intel Xeon)", "notes_on_the_results": {"notes": ["With 2,744 k-points on the coarse mesh in place of 1,728, the bulk and shear moduli are 235 and 178 GPa, and single strains' stiffnesses move by up to 1%."]}}]}, "without_a_value": [{"methods": ["small strains, on AM05 in VASP"], "why": "Our set-up doesn't run it: It has no ground state to start from. The electrons did not reach self-consistency."}], "notes_on_the_results": {"notes_on_several_methods": [{"methods": ["B3LYP", "HSE06", "HSE06+D3", "HSEsol", "PBE0", "r²SCAN0", "r²SCANh"], "note": "r²SCAN has next to no gap there, so that correction is rough."}]}}